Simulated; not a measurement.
{"formula": "ZnO", "space_group": "P6_3mc", "property": "formation and cohesive energy", "units": {"formation energy": "eV per atom", "cohesive energy": "eV per atom"}, "notes": ["A measured enthalpy of formation is usually for about 298 K, and from the elements in their standard states. It includes zero-point motion and the heat that the compound and its elements take up from 0 K, which a calculated formation energy leaves out.", "The measured volume is a single paper's, mostly at room temperature, and other papers' can differ from it by 1 or 2%.", "The starting structure is a measured one from the Crystallography Open Database, with 4 atoms in the primitive cell.", "A method without structure_from relaxed the crystal itself. Its time sums all of its runs on this crystal, with any search of magnetic orders. A method with structure_from starts from that ground state, whose runs its time leaves out, and so does one with relaxed_again_from, which then relaxes the crystal by its own method. Runs on elements and free atoms, which many crystals share, are mostly left out too. Machines differ, so like runs' times can differ severalfold. K-points are counted before symmetry."], "measured": [{"quantity": "enthalpy of formation", "value": -1.817, "conditions": "at room temperature, taken here to be of the form with space group P6_3mc", "source": "quoted by Friedrich et al., arXiv:1811.08952, 2018"}, {"quantity": "cohesive energy", "value": 3.78, "conditions": "as an enthalpy, which we made from the first enthalpy of formation above and the elements' measured enthalpies of atomisation at 298 K", "source": "for the elements, Cox et al., CODATA Key Values for Thermodynamics, 1989", "remark": "Vibrations, and the free atoms' spin–orbit coupling, usually put such a value below the cohesive energy that is calculated without them, most of all with light or with heavy elements."}], "calculated": {"the local density approximation": [{"method": "LDA", "program": "our DFT code", "notes": ["Its PAW files were made for PBE, and in tests two programs' LDA formation energies typically differed by 0.01 eV per atom, and by 0.02 in oxides."], "values": {"formation energy": -1.681}, "minus_measured": {"formation energy": 0.136}, "volume_above_measured_percent": -4.8, "vCPU_hours": 0.02, "longest_run": "Our DFT code, LDA relaxation (4 atoms, 486 k-points, 5 steps): 6 s on 4 vCPUs (Intel Xeon)"}], "GGAs": [{"method": "BLYP", "program": "our DFT code", "values": {"formation energy": -1.53}, "minus_measured": {"formation energy": 0.287}, "volume_above_measured_percent": 7.0, "vCPU_hours": 0.022, "longest_run": "Our DFT code, BLYP relaxation (4 atoms, 486 k-points, 7 steps): 8 s on 4 vCPUs (Intel Xeon)"}, {"method": "PBE", "program": "VASP 6.6.1", "values": {"formation energy": -1.423}, "minus_measured": {"formation energy": 0.394}, "volume_above_measured_percent": 3.8}, {"method": "PBE", "program": "our DFT code", "values": {"formation energy": -1.425}, "minus_measured": {"formation energy": 0.392}, "volume_above_measured_percent": 3.6, "vCPU_hours": 0.022, "longest_run": "Our DFT code, PBE relaxation (4 atoms, 486 k-points, 7 steps): 7 s on 4 vCPUs (Intel Xeon)"}, {"method": "PBEsol", "program": "our DFT code", "values": {"formation energy": -1.471}, "minus_measured": {"formation energy": 0.346}, "volume_above_measured_percent": -1.0, "vCPU_hours": 0.021, "longest_run": "Our DFT code, PBEsol relaxation (4 atoms, 486 k-points, 5 steps): 5 s on 4 vCPUs (Intel Xeon)"}, {"method": "PBEsol", "program": "VASP 6.6.1", "values": {"formation energy": -1.474}, "minus_measured": {"formation energy": 0.343}, "volume_above_measured_percent": -0.9}, {"method": "revPBE", "program": "our DFT code", "values": {"formation energy": -1.315}, "minus_measured": {"formation energy": 0.502}, "volume_above_measured_percent": 6.2, "vCPU_hours": 0.023, "longest_run": "Our DFT code, revPBE relaxation (4 atoms, 486 k-points, 7 steps): 8 s on 4 vCPUs (Intel Xeon)"}, {"method": "RPBE", "program": "our DFT code", "values": {"formation energy": -1.311}, "minus_measured": {"formation energy": 0.506}, "volume_above_measured_percent": 7.2, "vCPU_hours": 0.036, "longest_run": "Our DFT code, RPBE relaxation (4 atoms, 486 k-points, 8 steps): 12 s on 4 vCPUs (Intel Xeon)"}], "GGAs with dispersion forces": [{"method": "BEEF-vdW", "program": "VASP 6.6.1", "values": {"formation energy": -1.459}, "minus_measured": {"formation energy": 0.358}, "volume_above_measured_percent": 5.2}, {"method": "optB86b-vdW", "program": "VASP 6.6.1", "values": {"formation energy": -1.556}, "minus_measured": {"formation energy": 0.261}, "volume_above_measured_percent": 1.0}, {"method": "optB88-vdW", "program": "VASP 6.6.1", "values": {"formation energy": -1.626}, "minus_measured": {"formation energy": 0.191}, "volume_above_measured_percent": 2.2}, {"method": "PBE+D3", "program": "our DFT code", "values": {"formation energy": -1.433}, "minus_measured": {"formation energy": 0.384}, "volume_above_measured_percent": 1.3, "vCPU_hours": 0.02, "longest_run": "Our DFT code, PBE+D3 relaxation (4 atoms, 486 k-points, 5 steps): 5 s on 4 vCPUs (Intel Xeon)"}, {"method": "rev-vdW-DF2", "program": "VASP 6.6.1", "values": {"formation energy": -1.552}, "minus_measured": {"formation energy": 0.265}, "volume_above_measured_percent": 1.4}, {"method": "revPBE+D3", "program": "our DFT code", "values": {"formation energy": -1.33}, "minus_measured": {"formation energy": 0.487}, "volume_above_measured_percent": 1.5, "vCPU_hours": 0.029, "longest_run": "Our DFT code, revPBE+D3 single point with band energies (4 atoms, 600 k-points, bands at 3 k-points): 7 s on 4 vCPUs (Intel Xeon)"}, {"method": "rVV10", "program": "VASP 6.6.1", "values": {"formation energy": -1.582}, "minus_measured": {"formation energy": 0.235}, "volume_above_measured_percent": 4.5}, {"method": "vdW-DF-cx", "program": "VASP 6.6.1", "values": {"formation energy": -1.503}, "minus_measured": {"formation energy": 0.314}, "volume_above_measured_percent": -0.1}, {"method": "vdW-DF2", "program": "VASP 6.6.1", "values": {"formation energy": -1.664}, "minus_measured": {"formation energy": 0.153}, "volume_above_measured_percent": 9.5}, {"method": "vdW-DF3-opt2", "program": "VASP 6.6.1", "values": {"formation energy": -1.578}, "minus_measured": {"formation energy": 0.239}, "volume_above_measured_percent": 0.9}], "meta-GGAs": [{"method": "LAK", "program": "VASP 6.6.1", "values": {"formation energy": -1.75}, "minus_measured": {"formation energy": 0.067}, "volume_above_measured_percent": 2.9}, {"method": "MS2", "program": "VASP 6.6.1", "values": {"formation energy": -1.412}, "minus_measured": {"formation energy": 0.405}, "volume_above_measured_percent": -1.0}, {"method": "revTPSS", "program": "VASP 6.6.1", "notes": ["In our tests this functional took one or more elements, which it isn't run on, to energies that seem too low by over 0.1 eV per atom. A compound could do the same."], "values": {"formation energy": -1.351}, "minus_measured": {"formation energy": 0.466}, "volume_above_measured_percent": 1.3}, {"method": "r²SCAN", "program": "our DFT code", "values": {"formation energy": -1.636, "cohesive energy": 3.79}, "minus_measured": {"formation energy": 0.181, "cohesive energy": 0.01}, "volume_above_measured_percent": -0.7, "vCPU_hours": 0.033, "longest_run": "Our DFT code, r²SCAN single point (4 atoms, 245 k-points, spin-polarised): 11 s on 4 vCPUs (Intel Xeon)"}, {"method": "r²SCAN", "program": "VASP 6.6.1", "values": {"formation energy": -1.633, "cohesive energy": 3.77}, "minus_measured": {"formation energy": 0.184, "cohesive energy": -0.01}, "volume_above_measured_percent": -0.4}, {"method": "r²SCAN", "program": "ABINIT 10.8.3", "notes": ["With this program's PAW files, the formation energies of some oxides, nitrides and fluorides lay 0.04 to 0.07 eV per atom from another program's in tests."], "values": {"formation energy": -1.626}, "minus_measured": {"formation energy": 0.191}, "volume_above_measured_percent": -0.5}, {"method": "r²SCAN+D3", "program": "our DFT code", "values": {"formation energy": -1.64}, "minus_measured": {"formation energy": 0.177}, "volume_above_measured_percent": -1.7, "vCPU_hours": 0.029, "longest_run": "Our DFT code, r²SCAN+D3 single point (4 atoms, 1,008 k-points): 10 s on 4 vCPUs (Intel Xeon)"}, {"method": "r²SCAN+D4", "program": "our DFT code", "values": {"formation energy": -1.669}, "minus_measured": {"formation energy": 0.148}, "volume_above_measured_percent": -1.6, "vCPU_hours": 0.021, "longest_run": "Our DFT code, r²SCAN+D4 single point (4 atoms, 245 k-points, spin-polarised): 5 s on 4 vCPUs (Intel Xeon)"}, {"method": "r²SCAN+rVV10", "program": "our DFT code", "values": {"formation energy": -1.665, "cohesive energy": 3.93}, "minus_measured": {"formation energy": 0.152, "cohesive energy": 0.15}, "volume_above_measured_percent": -1.6, "vCPU_hours": 0.039, "longest_run": "Our DFT code, r²SCAN+rVV10 single point with band energies (4 atoms, 245 k-points, bands at 125 k-points): 16 s on 4 vCPUs (Intel Xeon)"}, {"method": "SCAN", "program": "VASP 6.6.1", "values": {"formation energy": -1.616}, "minus_measured": {"formation energy": 0.201}, "volume_above_measured_percent": -1.2}], "hybrid functionals": [{"method": "B3LYP", "program": "our DFT code", "values": {"formation energy": -1.667}, "minus_measured": {"formation energy": 0.15}, "volume_above_measured_percent": 3.1, "vCPU_hours": 0.14, "longest_run": "Our DFT code, B3LYP relaxation (4 atoms, 144 k-points, 5 steps): 17 s on 16 vCPUs (Intel Xeon)"}, {"method": "HSE06", "program": "our DFT code", "values": {"formation energy": -1.543}, "minus_measured": {"formation energy": 0.274}, "volume_above_measured_percent": 0.4, "vCPU_hours": 0.13, "longest_run": "Our DFT code, HSE06 relaxation (4 atoms, 144 k-points, 4 steps): 15 s on 16 vCPUs (Intel Xeon)"}, {"method": "HSE06", "program": "VASP 6.6.1", "values": {"formation energy": -1.533}, "minus_measured": {"formation energy": 0.284}, "volume_above_measured_percent": 0.6}, {"method": "HSE06+D3", "program": "our DFT code", "values": {"formation energy": -1.539}, "minus_measured": {"formation energy": 0.278}, "volume_above_measured_percent": -1.9, "vCPU_hours": 0.3, "longest_run": "Our DFT code, HSE06+D3 relaxation (4 atoms, 144 k-points, 4 steps): 41 s on 16 vCPUs (Intel Xeon)"}, {"method": "HSEsol", "program": "our DFT code", "values": {"formation energy": -1.596}, "minus_measured": {"formation energy": 0.221}, "volume_above_measured_percent": -2.8, "vCPU_hours": 0.34, "longest_run": "Our DFT code, HSEsol relaxation (4 atoms, 144 k-points, 4 steps): 44 s on 16 vCPUs (Intel Xeon)"}, {"method": "PBE0", "program": "our DFT code", "values": {"formation energy": -1.555}, "minus_measured": {"formation energy": 0.262}, "volume_above_measured_percent": 0.2, "vCPU_hours": 0.15, "longest_run": "Our DFT code, PBE0 relaxation (4 atoms, 144 k-points, 4 steps): 17 s on 16 vCPUs (Intel Xeon)"}, {"method": "r²SCAN0", "program": "our DFT code", "values": {"formation energy": -1.711}, "minus_measured": {"formation energy": 0.106}, "volume_above_measured_percent": -2.1, "vCPU_hours": 0.15, "longest_run": "Our DFT code, r²SCAN0 relaxation (4 atoms, 144 k-points, 4 steps): 17 s on 16 vCPUs (Intel Xeon)"}, {"method": "r²SCANh", "program": "our DFT code", "values": {"formation energy": -1.668}, "minus_measured": {"formation energy": 0.149}, "volume_above_measured_percent": -1.3, "vCPU_hours": 0.23, "longest_run": "Our DFT code, r²SCANh relaxation (4 atoms, 144 k-points, 4 steps): 34 s on 16 vCPUs (Intel Xeon)"}]}, "without_a_value": [{"methods": ["AM05 in VASP"], "why": "It ran, and gave no value of this that we count. Its report says: Elemental O couldn't be calculated in AM05, so there is no formation energy."}, {"methods": ["r²SCAN-L in VASP"], "why": "Our set-up doesn't run it."}, {"methods": ["OFR2 in VASP"], "why": "Our set-up doesn't run it."}]}